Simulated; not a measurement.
{"formula": "GdN", "space_group": "Fm-3m", "property": "cell", "units": {"volume": "Å³ per atom", "a": "Å"}, "notes": ["The measured volume is a single paper's, mostly at room temperature, and other papers' can differ from it by 1 or 2%.", "A calculated cell leaves out zero-point and thermal expansion, unless its method names them.", "The starting structure is a measured one from the Crystallography Open Database, with 2 atoms in the primitive cell.", "Each ground state has the lowest of a few collinear magnetic orders, which needn't be the real crystal's.", "A method without structure_from relaxed the crystal itself. Its time sums all of its runs on this crystal, with any search of magnetic orders. A method with structure_from starts from that ground state, whose runs its time leaves out, and so does one with relaxed_again_from, which then relaxes the crystal by its own method. Runs on elements and free atoms, which many crystals share, are mostly left out too. Machines differ, so like runs' times can differ severalfold. K-points are counted before symmetry."], "measured": [{"quantity": "volume", "value": 15.62, "conditions": "at an unlisted temperature", "source": "Wyckoff, Crystal Structures, volume 1, 1963; COD 9008638"}, {"quantity": "a", "value": 4.999, "conditions": "at an unlisted temperature", "source": "Wyckoff, Crystal Structures, volume 1, 1963; COD 9008638"}], "calculated": {"the local density approximation": [{"method": "LDA", "program": "our DFT code", "values": {"volume": 14.54, "a": 4.881}, "minus_measured": {"volume": -1.08, "a": -0.118}, "volume_above_measured_percent": -6.9, "magnetic_order": "ferromagnetic, undecided", "vCPU_hours": 0.41, "longest_run": "Our DFT code, LDA relaxation (4 atoms, 4,096 k-points, spin-polarised, 5 steps): 32 s on 16 vCPUs (Intel Xeon)"}], "GGAs": [{"method": "AM05", "program": "VASP 6.6.1", "values": {"volume": 14.94, "a": 4.926}, "minus_measured": {"volume": -0.68, "a": -0.073}, "volume_above_measured_percent": -4.3, "magnetic_order": "ferromagnetic, undecided"}, {"method": "BLYP", "program": "our DFT code", "values": {"volume": 16.06, "a": 5.046}, "minus_measured": {"volume": 0.44, "a": 0.047}, "volume_above_measured_percent": 2.9, "magnetic_order": "antiferromagnetic", "vCPU_hours": 0.27, "longest_run": "Our DFT code, BLYP relaxation (4 atoms, 4,096 k-points, spin-polarised, 5 steps): 27 s on 16 vCPUs (AMD EPYC)"}, {"method": "PBE", "program": "VASP 6.6.1", "values": {"volume": 15.51, "a": 4.987}, "minus_measured": {"volume": -0.11, "a": -0.012}, "volume_above_measured_percent": -0.7, "magnetic_order": "ferromagnetic, undecided"}, {"method": "PBE", "program": "our DFT code", "values": {"volume": 15.48, "a": 4.984}, "minus_measured": {"volume": -0.14, "a": -0.015}, "volume_above_measured_percent": -0.9, "magnetic_order": "ferromagnetic", "vCPU_hours": 0.53, "longest_run": "Our DFT code, PBE relaxation (8 atoms, 2,048 k-points, spin-polarised, 5 steps): 53 s on 16 vCPUs (AMD EPYC)"}, {"method": "PBEsol", "program": "our DFT code", "values": {"volume": 14.91, "a": 4.923}, "minus_measured": {"volume": -0.71, "a": -0.076}, "volume_above_measured_percent": -4.5, "magnetic_order": "ferromagnetic", "vCPU_hours": 0.69, "longest_run": "Our DFT code, PBEsol relaxation (8 atoms, 2,048 k-points, spin-polarised, 5 steps): 76 s on 16 vCPUs (AMD EPYC)"}, {"method": "PBEsol", "program": "VASP 6.6.1", "values": {"volume": 14.93, "a": 4.925}, "minus_measured": {"volume": -0.69, "a": -0.074}, "volume_above_measured_percent": -4.4, "magnetic_order": "ferromagnetic, undecided"}, {"method": "revPBE", "program": "our DFT code", "values": {"volume": 15.74, "a": 5.013}, "minus_measured": {"volume": 0.12, "a": 0.014}, "volume_above_measured_percent": 0.8, "magnetic_order": "ferromagnetic", "vCPU_hours": 0.58, "longest_run": "Our DFT code, revPBE relaxation (8 atoms, 2,048 k-points, spin-polarised, 5 steps): 52 s on 16 vCPUs (AMD EPYC)"}, {"method": "RPBE", "program": "our DFT code", "values": {"volume": 15.85, "a": 5.023}, "minus_measured": {"volume": 0.23, "a": 0.024}, "volume_above_measured_percent": 1.5, "magnetic_order": "ferromagnetic, undecided", "vCPU_hours": 0.35, "longest_run": "Our DFT code, RPBE relaxation (4 atoms, 4,096 k-points, spin-polarised, 5 steps): 29 s on 16 vCPUs (AMD EPYC)"}], "GGAs with dispersion forces": [{"method": "BEEF-vdW", "program": "VASP 6.6.1", "values": {"volume": 15.75, "a": 5.013}, "minus_measured": {"volume": 0.13, "a": 0.014}, "volume_above_measured_percent": 0.8, "magnetic_order": "ferromagnetic, undecided"}, {"method": "optB86b-vdW", "program": "VASP 6.6.1", "values": {"volume": 15.23, "a": 4.957}, "minus_measured": {"volume": -0.39, "a": -0.042}, "volume_above_measured_percent": -2.5, "magnetic_order": "ferromagnetic, undecided"}, {"method": "optB88-vdW", "program": "VASP 6.6.1", "values": {"volume": 15.42, "a": 4.978}, "minus_measured": {"volume": -0.2, "a": -0.021}, "volume_above_measured_percent": -1.3, "magnetic_order": "ferromagnetic, undecided"}, {"method": "PBE+D3", "program": "our DFT code", "values": {"volume": 15.05, "a": 4.938}, "minus_measured": {"volume": -0.57, "a": -0.061}, "volume_above_measured_percent": -3.6, "magnetic_order": "ferromagnetic", "vCPU_hours": 0.72, "longest_run": "Our DFT code, PBE+D3 relaxation (4 atoms, 4,096 k-points, spin-polarised, 5 steps): 65 s on 16 vCPUs (AMD EPYC)"}, {"method": "rev-vdW-DF2", "program": "VASP 6.6.1", "values": {"volume": 15.26, "a": 4.961}, "minus_measured": {"volume": -0.36, "a": -0.038}, "volume_above_measured_percent": -2.3, "magnetic_order": "ferromagnetic, undecided"}, {"method": "revPBE+D3", "program": "our DFT code", "values": {"volume": 14.94, "a": 4.926}, "minus_measured": {"volume": -0.68, "a": -0.073}, "volume_above_measured_percent": -4.3, "magnetic_order": "ferromagnetic", "vCPU_hours": 1.3, "longest_run": "Our DFT code, revPBE+D3 relaxation (4 atoms, 4,096 k-points, spin-polarised, 5 steps): 2.2 min on 16 vCPUs (AMD EPYC)"}, {"method": "rVV10", "program": "VASP 6.6.1", "values": {"volume": 15.74, "a": 5.012}, "minus_measured": {"volume": 0.12, "a": 0.013}, "volume_above_measured_percent": 0.8, "magnetic_order": "ferromagnetic, undecided"}, {"method": "vdW-DF-cx", "program": "VASP 6.6.1", "values": {"volume": 15.06, "a": 4.939}, "minus_measured": {"volume": -0.56, "a": -0.06}, "volume_above_measured_percent": -3.6, "magnetic_order": "ferromagnetic, undecided"}, {"method": "vdW-DF2", "program": "VASP 6.6.1", "values": {"volume": 16.48, "a": 5.089}, "minus_measured": {"volume": 0.86, "a": 0.09}, "volume_above_measured_percent": 5.5, "magnetic_order": "antiferromagnetic, undecided"}, {"method": "vdW-DF3-opt2", "program": "VASP 6.6.1", "values": {"volume": 15.21, "a": 4.955}, "minus_measured": {"volume": -0.41, "a": -0.044}, "volume_above_measured_percent": -2.6, "magnetic_order": "ferromagnetic, undecided"}], "meta-GGAs": [{"method": "LAK", "program": "VASP 6.6.1", "values": {"volume": 15.89, "a": 5.028}, "minus_measured": {"volume": 0.27, "a": 0.029}, "volume_above_measured_percent": 1.7, "magnetic_order": "ferromagnetic, undecided"}, {"method": "r²SCAN", "program": "our DFT code", "values": {"volume": 15.38, "a": 4.974}, "minus_measured": {"volume": -0.24, "a": -0.025}, "volume_above_measured_percent": -1.5, "magnetic_order": "ferromagnetic", "vCPU_hours": 0.33, "longest_run": "Our DFT code, r²SCAN single point (8 atoms, 2,048 k-points, spin-polarised): 24 s on 16 vCPUs (AMD EPYC)"}, {"method": "r²SCAN", "program": "VASP 6.6.1", "values": {"volume": 15.38, "a": 4.974}, "minus_measured": {"volume": -0.24, "a": -0.025}, "volume_above_measured_percent": -1.5, "magnetic_order": "ferromagnetic"}, {"method": "r²SCAN", "program": "ABINIT 10.8.3", "values": {"volume": 15.61, "a": 4.998}, "minus_measured": {"volume": -0.01, "a": -0.001}, "volume_above_measured_percent": 0.0, "magnetic_order": "ferromagnetic, undecided"}, {"method": "r²SCAN+D3", "program": "our DFT code", "values": {"volume": 15.19, "a": 4.953}, "minus_measured": {"volume": -0.43, "a": -0.046}, "volume_above_measured_percent": -2.7, "magnetic_order": "ferromagnetic", "vCPU_hours": 1.4, "longest_run": "Our DFT code, r²SCAN+D3 relaxation (8 atoms, 2,048 k-points, spin-polarised, 5 steps): 2.7 min on 16 vCPUs (Intel Xeon)"}, {"method": "r²SCAN+D4", "program": "our DFT code", "values": {"volume": 15.25, "a": 4.959}, "minus_measured": {"volume": -0.37, "a": -0.04}, "volume_above_measured_percent": -2.4, "magnetic_order": "ferromagnetic", "vCPU_hours": 1.8, "longest_run": "Our DFT code, r²SCAN+D4 relaxation (8 atoms, 2,048 k-points, spin-polarised, 5 steps): 4.4 min on 16 vCPUs (Intel Xeon)"}, {"method": "r²SCAN+rVV10", "program": "our DFT code", "values": {"volume": 15.24, "a": 4.958}, "minus_measured": {"volume": -0.38, "a": -0.041}, "volume_above_measured_percent": -2.4, "magnetic_order": "ferromagnetic", "vCPU_hours": 1.1, "longest_run": "Our DFT code, r²SCAN+rVV10 relaxation (8 atoms, 2,048 k-points, spin-polarised, 5 steps): 1.9 min on 16 vCPUs (AMD EPYC)"}], "hybrid functionals": [{"method": "B3LYP", "program": "our DFT code", "values": {"volume": 15.85, "a": 5.024}, "minus_measured": {"volume": 0.23, "a": 0.025}, "volume_above_measured_percent": 1.5, "magnetic_order": "ferromagnetic", "vCPU_hours": 6.2, "longest_run": "Our DFT code, B3LYP relaxation (4 atoms, 864 k-points, spin-polarised, 6 steps): 8.6 min on 16 vCPUs (AMD EPYC)"}, {"method": "HSE06", "program": "our DFT code", "values": {"volume": 15.41, "a": 4.977}, "minus_measured": {"volume": -0.21, "a": -0.022}, "volume_above_measured_percent": -1.3, "magnetic_order": "ferromagnetic, undecided", "vCPU_hours": 5.0, "longest_run": "Our DFT code, HSE06 relaxation (2 atoms, 12×12×12 k-mesh, spin-polarised, 4 steps): 9.5 min on 16 vCPUs (Intel Xeon)"}, {"method": "HSE06+D3", "program": "our DFT code", "values": {"volume": 14.85, "a": 4.916}, "minus_measured": {"volume": -0.77, "a": -0.083}, "volume_above_measured_percent": -4.9, "magnetic_order": "ferromagnetic, undecided", "vCPU_hours": 6.6, "longest_run": "Our DFT code, HSE06+D3 relaxation (4 atoms, 864 k-points, spin-polarised, 6 steps): 8.7 min on 16 vCPUs (AMD EPYC)"}, {"method": "HSEsol", "program": "our DFT code", "values": {"volume": 15.06, "a": 4.939}, "minus_measured": {"volume": -0.56, "a": -0.06}, "volume_above_measured_percent": -3.6, "magnetic_order": "ferromagnetic, undecided", "vCPU_hours": 6.8, "longest_run": "Our DFT code, HSEsol relaxation (4 atoms, 864 k-points, spin-polarised, 6 steps): 11 min on 16 vCPUs (AMD EPYC)"}, {"method": "PBE0", "program": "our DFT code", "values": {"volume": 15.42, "a": 4.979}, "minus_measured": {"volume": -0.2, "a": -0.02}, "volume_above_measured_percent": -1.2, "magnetic_order": "ferromagnetic", "vCPU_hours": 8.5, "longest_run": "Our DFT code, PBE0 relaxation (4 atoms, 864 k-points, spin-polarised, 4 steps): 12 min on 16 vCPUs (AMD EPYC)"}, {"method": "r²SCAN0", "program": "our DFT code", "values": {"volume": 15.42, "a": 4.978}, "minus_measured": {"volume": -0.2, "a": -0.021}, "volume_above_measured_percent": -1.3, "magnetic_order": "ferromagnetic", "vCPU_hours": 7.3, "longest_run": "Our DFT code, r²SCAN0 single point (4 atoms, 864 k-points, spin-polarised): 8.0 min on 16 vCPUs (Intel Xeon)"}, {"method": "r²SCANh", "program": "our DFT code", "values": {"volume": 15.4, "a": 4.976}, "minus_measured": {"volume": -0.22, "a": -0.023}, "volume_above_measured_percent": -1.4, "magnetic_order": "ferromagnetic, undecided", "vCPU_hours": 7.1, "longest_run": "Our DFT code, r²SCANh relaxation (4 atoms, 864 k-points, spin-polarised, 4 steps): 6.7 min on 16 vCPUs (AMD EPYC)"}]}, "without_a_value": [{"methods": ["SCAN in VASP"], "why": "Our set-up doesn't run it."}, {"methods": ["revTPSS in VASP"], "why": "Our set-up doesn't run it."}, {"methods": ["MS2 in VASP"], "why": "Our set-up doesn't run it."}, {"methods": ["r²SCAN-L in VASP"], "why": "Our set-up doesn't run it."}, {"methods": ["OFR2 in VASP"], "why": "Our set-up doesn't run it."}]}